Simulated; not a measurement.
{"formula": "CeB6", "space_group": "Pm-3m", "property": "magnetic order and moments", "units": {}, "notes": ["A real order can be non-collinear, or repeat over a longer distance than any of the few arrangements that are calculated.", "A calculated order is given here only by its sort, so an antiferromagnetic one may have another pattern than the measured one.", "The measured volume is a single paper's, mostly at room temperature, and other papers' can differ from it by 1 or 2%.", "The starting structure is a measured one from the Crystallography Open Database, with 7 atoms in the primitive cell.", "Each ground state has the lowest of a few collinear magnetic orders, which needn't be the real crystal's.", "A method without structure_from relaxed the crystal itself. Its time sums all of its runs on this crystal, with any search of magnetic orders. A method with structure_from starts from that ground state, whose runs its time leaves out, and so does one with relaxed_again_from, which then relaxes the crystal by its own method. Runs on elements and free atoms, which many crystals share, are mostly left out too. Machines differ, so like runs' times can differ severalfold. K-points are counted before symmetry."], "caution": "Some of these results are doubtful; see the notes after them.", "measured": [{"quantity": "magnetic order", "value": "antiferromagnetic", "conditions": "with k = (1/4, 1/4, 0) and (1/4, 1/4, 1/2), by neutron diffraction, at low temperature", "source": "quoted by Portnichenko et al., arXiv:2005.07528, 2020"}], "calculated": {"the local density approximation": [{"method": "LDA, among collinear orders", "program": "our DFT code", "values": {"magnetic order": "ferromagnetic"}, "volume_above_measured_percent": -5.9, "vCPU_hours": 0.22, "longest_run": "Our DFT code, LDA relaxation (7 atoms, 9×9×9 k-mesh, spin-polarised, 5 steps): 31 s on 4 vCPUs (Intel Xeon)"}], "GGAs": [{"method": "AM05, among collinear orders", "program": "VASP 6.6.1", "qualified_as": {"magnetic order": "undecided"}, "values": {"magnetic order": "ferromagnetic"}, "volume_above_measured_percent": -3.8}, {"method": "BLYP, among collinear orders", "program": "our DFT code", "values": {"magnetic order": "antiferromagnetic"}, "volume_above_measured_percent": 1.0, "vCPU_hours": 0.25, "longest_run": "Our DFT code, BLYP relaxation (7 atoms, 9×9×9 k-mesh, spin-polarised, 6 steps): 41 s on 4 vCPUs (Intel Xeon)"}, {"method": "PBE, among collinear orders", "program": "our DFT code", "values": {"magnetic order": "antiferromagnetic"}, "volume_above_measured_percent": -1.7, "vCPU_hours": 0.31, "longest_run": "Our DFT code, PBE relaxation (7 atoms, 9×9×9 k-mesh, spin-polarised, 5 steps): 33 s on 4 vCPUs (Intel Xeon)"}, {"method": "PBEsol, among collinear orders", "program": "our DFT code", "qualified_as": {"magnetic order": "undecided"}, "values": {"magnetic order": "ferromagnetic"}, "volume_above_measured_percent": -3.7, "vCPU_hours": 0.33, "longest_run": "Our DFT code, PBEsol relaxation (7 atoms, 9×9×9 k-mesh, spin-polarised, 4 steps): 29 s on 4 vCPUs (Intel Xeon)"}, {"method": "revPBE, among collinear orders", "program": "our DFT code", "values": {"magnetic order": "antiferromagnetic"}, "volume_above_measured_percent": -0.1, "vCPU_hours": 0.24, "longest_run": "Our DFT code, revPBE relaxation (7 atoms, 9×9×9 k-mesh, spin-polarised, 5 steps): 31 s on 4 vCPUs (Intel Xeon)"}, {"method": "RPBE, among collinear orders", "program": "our DFT code", "values": {"magnetic order": "antiferromagnetic"}, "volume_above_measured_percent": 0.4, "vCPU_hours": 0.27, "longest_run": "Our DFT code, RPBE relaxation (7 atoms, 9×9×9 k-mesh, spin-polarised, 5 steps): 39 s on 4 vCPUs (Intel Xeon)"}], "GGAs with dispersion forces": [{"method": "BEEF-vdW, among collinear orders", "program": "VASP 6.6.1", "values": {"magnetic order": "antiferromagnetic"}, "volume_above_measured_percent": -0.6}, {"method": "optB86b-vdW, among collinear orders", "program": "VASP 6.6.1", "qualified_as": {"magnetic order": "undecided"}, "values": {"magnetic order": "ferromagnetic"}, "volume_above_measured_percent": -2.1}, {"method": "optB88-vdW, among collinear orders", "program": "VASP 6.6.1", "values": {"magnetic order": "antiferromagnetic"}, "volume_above_measured_percent": -1.3}, {"method": "PBE+D3, among collinear orders", "program": "our DFT code", "qualified_as": {"magnetic order": "undecided"}, "values": {"magnetic order": "antiferromagnetic"}, "volume_above_measured_percent": -4.0, "vCPU_hours": 0.29, "longest_run": "Our DFT code, PBE+D3 relaxation (7 atoms, 9×9×9 k-mesh, spin-polarised, 4 steps): 31 s on 4 vCPUs (Intel Xeon)"}, {"method": "rev-vdW-DF2, among collinear orders", "program": "VASP 6.6.1", "qualified_as": {"magnetic order": "undecided"}, "values": {"magnetic order": "ferromagnetic"}, "volume_above_measured_percent": -2.4}, {"method": "revPBE+D3, among collinear orders", "program": "our DFT code", "qualified_as": {"magnetic order": "undecided"}, "values": {"magnetic order": "antiferromagnetic"}, "volume_above_measured_percent": -4.6, "vCPU_hours": 0.27, "longest_run": "Our DFT code, revPBE+D3 relaxation (7 atoms, 9×9×9 k-mesh, spin-polarised, 4 steps): 31 s on 4 vCPUs (Intel Xeon)"}, {"method": "vdW-DF-cx, among collinear orders", "program": "VASP 6.6.1", "qualified_as": {"magnetic order": "undecided"}, "values": {"magnetic order": "ferromagnetic"}, "volume_above_measured_percent": -2.3}, {"method": "vdW-DF2, among collinear orders", "program": "VASP 6.6.1", "qualified_as": {"magnetic order": "undecided"}, "caution": "Some of these results are doubtful; see the notes after them.", "values": {"magnetic order": "antiferromagnetic"}, "volume_above_measured_percent": 1.9}, {"method": "vdW-DF3-opt2, among collinear orders", "program": "VASP 6.6.1", "qualified_as": {"magnetic order": "undecided"}, "values": {"magnetic order": "ferromagnetic"}, "volume_above_measured_percent": -2.8}], "meta-GGAs": [{"method": "LAK, among collinear orders", "program": "VASP 6.6.1", "qualified_as": {"magnetic order": "undecided"}, "caution": "Some of these results are doubtful; see the notes after them.", "values": {"magnetic order": "antiferromagnetic"}, "volume_above_measured_percent": 0.9}, {"method": "MS2, among collinear orders", "program": "VASP 6.6.1", "qualified_as": {"magnetic order": "undecided"}, "notes": ["In our tests on magnetic metals, MS2's runs in VASP on one structure settled in states up to 0.17 eV per atom apart."], "caution": "Some of these results are doubtful; see the notes after them.", "values": {"magnetic order": "antiferromagnetic"}, "volume_above_measured_percent": -1.9}, {"method": "revTPSS, among collinear orders", "program": "VASP 6.6.1", "values": {"magnetic order": "antiferromagnetic"}, "volume_above_measured_percent": -3.1}, {"method": "r²SCAN+D3, among collinear orders", "program": "our DFT code", "qualified_as": {"magnetic order": "undecided"}, "values": {"magnetic order": "antiferromagnetic"}, "volume_above_measured_percent": -2.1, "vCPU_hours": 1.1, "longest_run": "Our DFT code, r²SCAN+D3 relaxation (14 atoms, 648 k-points, spin-polarised, 6 steps): 70 s on 16 vCPUs (Intel Xeon)"}, {"method": "r²SCAN+rVV10, among collinear orders", "program": "our DFT code", "values": {"magnetic order": "antiferromagnetic"}, "volume_above_measured_percent": -1.5, "vCPU_hours": 1.2, "longest_run": "Our DFT code, r²SCAN+rVV10 single point (14 atoms, 250 k-points, spin-polarised, light settings): 75 s on 4 vCPUs (Intel Xeon)"}, {"method": "r²SCAN, among collinear orders", "program": "our DFT code", "qualified_as": {"magnetic order": "undecided"}, "caution": "Some of these results are doubtful; see the notes after them.", "values": {"magnetic order": "antiferromagnetic"}, "volume_above_measured_percent": -1.0, "vCPU_hours": 0.81, "longest_run": "Our DFT code, r²SCAN single point (14 atoms, 250 k-points, spin-polarised, light settings): 70 s on 4 vCPUs (Intel Xeon)"}, {"method": "r²SCAN, among collinear orders", "program": "VASP 6.6.1", "qualified_as": {"magnetic order": "undecided"}, "caution": "Some of these results are doubtful; see the notes after them.", "values": {"magnetic order": "antiferromagnetic"}, "volume_above_measured_percent": -1.0}, {"method": "SCAN, among collinear orders", "program": "VASP 6.6.1", "values": {"magnetic order": "antiferromagnetic"}, "volume_above_measured_percent": -1.6}], "hybrid functionals": [{"method": "B3LYP, among a few collinear orders from r²SCAN's search", "program": "our DFT code", "qualified_as": {"magnetic order": "undecided"}, "values": {"magnetic order": "antiferromagnetic"}, "volume_above_measured_percent": 0.6, "vCPU_hours": 9.1, "longest_run": "Our DFT code, B3LYP relaxation (14 atoms, 128 k-points, spin-polarised, 5 steps): 13 min on 16 vCPUs (Intel Xeon)"}, {"method": "HSE06+D3, among a few collinear orders from r²SCAN's search", "program": "our DFT code", "qualified_as": {"magnetic order": "undecided"}, "values": {"magnetic order": "antiferromagnetic"}, "volume_above_measured_percent": -3.8, "vCPU_hours": 6.0, "longest_run": "Our DFT code, HSE06+D3 relaxation (14 atoms, 128 k-points, spin-polarised, 5 steps): 4.6 min on 16 vCPUs (AMD EPYC)"}, {"method": "HSE06, among a few collinear orders from r²SCAN's search", "program": "our DFT code", "qualified_as": {"magnetic order": "undecided"}, "values": {"magnetic order": "antiferromagnetic"}, "volume_above_measured_percent": -1.1, "vCPU_hours": 5.3, "longest_run": "Our DFT code, HSE06 relaxation (14 atoms, 128 k-points, spin-polarised, 5 steps): 5.8 min on 16 vCPUs (Intel Xeon)"}, {"method": "HSEsol, among a few collinear orders from r²SCAN's search", "program": "our DFT code", "qualified_as": {"magnetic order": "undecided"}, "values": {"magnetic order": "antiferromagnetic"}, "volume_above_measured_percent": -2.4, "vCPU_hours": 4.7, "longest_run": "Our DFT code, HSEsol relaxation (14 atoms, 128 k-points, spin-polarised, 5 steps): 5.2 min on 16 vCPUs (AMD EPYC)"}, {"method": "PBE0, among a few collinear orders from r²SCAN's search", "program": "our DFT code", "qualified_as": {"magnetic order": "undecided"}, "values": {"magnetic order": "ferromagnetic"}, "volume_above_measured_percent": -1.2, "vCPU_hours": 4.9, "longest_run": "Our DFT code, PBE0 relaxation (14 atoms, 128 k-points, spin-polarised, 5 steps): 4.3 min on 16 vCPUs (AMD EPYC)"}, {"method": "r²SCAN0, among a few collinear orders from r²SCAN's search", "program": "our DFT code", "qualified_as": {"magnetic order": "undecided"}, "values": {"magnetic order": "ferromagnetic"}, "volume_above_measured_percent": -1.1, "vCPU_hours": 8.0, "longest_run": "Our DFT code, r²SCAN0 relaxation (14 atoms, 128 k-points, spin-polarised, 5 steps): 11 min on 16 vCPUs (AMD EPYC)"}, {"method": "r²SCANh, among a few collinear orders from r²SCAN's search", "program": "our DFT code", "qualified_as": {"magnetic order": "undecided"}, "values": {"magnetic order": "ferromagnetic"}, "volume_above_measured_percent": -0.6, "vCPU_hours": 3.7, "longest_run": "Our DFT code, r²SCANh relaxation (14 atoms, 128 k-points, spin-polarised, 4 steps): 3.7 min on 16 vCPUs (AMD EPYC)"}]}, "without_a_value": [{"methods": ["r²SCAN+D4 in our DFT code"], "why": "It gave no result. The electrons settled in another state when the bands were calculated."}, {"methods": ["OFR2 in VASP"], "why": "Our set-up doesn't run it."}], "notes_on_the_results": {"notes_on_several_methods": [{"methods": ["vdW-DF2, among collinear orders", "LAK, among collinear orders", "MS2, among collinear orders", "r²SCAN, among collinear orders"], "note": "In our runs on such 4f spins, the parallel order and the best opposed one mostly lie within a few meV, so a difference this large probably comes from another filling of the 4f orbitals. It isn't counted as a coupling of the spins, and the order is in doubt."}]}}